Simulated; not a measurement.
{"formula": "MnPSe3", "space_group": "R-3", "property": "magnetic order and moments", "units": {"spin moment of Mn": "μB"}, "notes": ["A real order can be non-collinear, or repeat over a longer distance than any of the few arrangements that are calculated.", "An ordered moment that is measured by neutrons includes the orbital part, and in an antiferromagnet is lowered by zero-point fluctuations of the spins, while a calculated one is the spin within a sphere.", "An atom's calculated moment is the spin within a sphere whose radius is about 0.4 of its shortest bond. That isn't what is measured: in an ionic crystal it leaves out part of the ion's spin, a tenth in one test. So no difference from a measured moment is worked out.", "A calculated order is given here only by its sort, so an antiferromagnetic one may have another pattern than the measured one.", "A ground state's magnetic order is among collinear orders.", "A ground state's spin moment of Mn is of the spin within an atomic sphere.", "A hybrid's magnetic order is among a few collinear orders from r²SCAN's search.", "The starting structure is a calculated one from the Materials Project, with 10 atoms in the primitive cell.", "The ground states with a U are in PBE+U (U = 3.9 eV on Mn).", "Each ground state has the lowest of a few collinear magnetic orders, which needn't be the real crystal's.", "A method without structure_from relaxed the crystal itself. Its time sums all of its runs on this crystal, with any search of magnetic orders. A method with structure_from starts from that ground state, whose runs its time leaves out, and so does one with relaxed_again_from, which then relaxes the crystal by its own method. Runs on elements and free atoms, which many crystals share, are mostly left out too. Machines differ, so like runs' times can differ severalfold. K-points are counted before symmetry."], "caution": "Some of these results are doubtful; see the notes after them.", "measured": [{"quantity": "magnetic order", "value": "antiferromagnetic", "conditions": "with k = (0, 0, 0), by neutron diffraction, at low temperature", "source": "quoted by Liao et al., arXiv:2406.05319, 2024"}, {"quantity": "ordered moment of Mn", "value": 4.67, "conditions": "give or take 0.15, at 15 K, by neutron total scattering, on a powder", "source": "Baral et al., arXiv:2404.02328, 2024"}], "calculated": {"the local density approximation": [{"method": "LDA", "program": "our DFT code", "notes": ["The ground state's runs didn't search the filling of the open d or f shell, so a state of lower energy, perhaps with a gap, may have been missed."], "caution": "Some of these results are doubtful; see the notes after them.", "values": {"magnetic order": "antiferromagnetic", "spin moment of Mn": 1.74}, "vCPU_hours": 8.3, "longest_run": "Our DFT code, LDA single point with band energies (40 atoms, 128 k-points, bands at 196 k-points, spin-polarised): 4.6 min on 16 vCPUs (Intel Xeon)", "notes_on_the_results": {"notes": ["Its relaxed structure has space group P-1.", "The order that is lowest in the list ends 51 meV per Mn above this one. It seems to lack the change of structure that this one has. So that difference may be no coupling of the spins, and the pattern of the opposed spins is in doubt."]}}], "GGAs": [{"method": "BLYP", "program": "our DFT code", "caution": "Some of these results are doubtful; see the notes after them.", "values": {"magnetic order": "antiferromagnetic", "spin moment of Mn": 4.26}, "vCPU_hours": 1.7, "longest_run": "Our DFT code, BLYP relaxation (10 atoms, 196 k-points, spin-polarised, 28 steps): 1.9 min on 16 vCPUs (AMD EPYC)"}, {"method": "PBE", "program": "VASP 6.6.1", "values": {"magnetic order": "antiferromagnetic", "spin moment of Mn": 4.21}}, {"method": "PBE", "program": "our DFT code", "values": {"magnetic order": "antiferromagnetic", "spin moment of Mn": 4.21}, "vCPU_hours": 1.2, "longest_run": "Our DFT code, PBE relaxation (10 atoms, 196 k-points, spin-polarised, 9 steps): 33 s on 16 vCPUs (AMD EPYC)"}, {"method": "PBEsol", "program": "our DFT code", "qualified_as": {"magnetic order": "undecided"}, "values": {"magnetic order": "antiferromagnetic", "spin moment of Mn": 4.08}, "vCPU_hours": 1.3, "longest_run": "Our DFT code, PBEsol single point (20 atoms, 100 k-points, spin-polarised, light settings): 42 s on 16 vCPUs (AMD EPYC)"}, {"method": "PBEsol", "program": "VASP 6.6.1", "qualified_as": {"magnetic order": "undecided"}, "values": {"magnetic order": "antiferromagnetic", "spin moment of Mn": 4.08}}, {"method": "revPBE", "program": "our DFT code", "caution": "Some of these results are doubtful; see the notes after them.", "values": {"magnetic order": "antiferromagnetic", "spin moment of Mn": 4.29}, "vCPU_hours": 0.91, "longest_run": "Our DFT code, revPBE relaxation (10 atoms, 196 k-points, spin-polarised, 15 steps): 50 s on 16 vCPUs (Intel Xeon)"}, {"method": "RPBE", "program": "our DFT code", "caution": "Some of these results are doubtful; see the notes after them.", "values": {"magnetic order": "antiferromagnetic", "spin moment of Mn": 4.31}, "vCPU_hours": 1.1, "longest_run": "Our DFT code, RPBE single point (20 atoms, 100 k-points, spin-polarised, light settings): 30 s on 16 vCPUs (AMD EPYC)"}], "GGAs with dispersion forces": [{"method": "BEEF-vdW", "program": "VASP 6.6.1", "values": {"magnetic order": "antiferromagnetic", "spin moment of Mn": 4.34}}, {"method": "optB86b-vdW", "program": "VASP 6.6.1", "values": {"magnetic order": "antiferromagnetic", "spin moment of Mn": 4.16}}, {"method": "optB88-vdW", "program": "VASP 6.6.1", "values": {"magnetic order": "antiferromagnetic", "spin moment of Mn": 4.18}}, {"method": "PBE+D3", "program": "our DFT code", "qualified_as": {"magnetic order": "undecided"}, "caution": "Some of these results are doubtful; see the notes after them.", "values": {"magnetic order": "antiferromagnetic", "spin moment of Mn": 4.12}, "vCPU_hours": 1.3, "longest_run": "Our DFT code, PBE+D3 relaxation (10 atoms, 196 k-points, spin-polarised, 9 steps): 52 s on 16 vCPUs (AMD EPYC)"}, {"method": "rev-vdW-DF2", "program": "VASP 6.6.1", "values": {"magnetic order": "antiferromagnetic", "spin moment of Mn": 4.15}}, {"method": "revPBE+D3", "program": "our DFT code", "qualified_as": {"magnetic order": "undecided"}, "caution": "Some of these results are doubtful; see the notes after them.", "values": {"magnetic order": "antiferromagnetic", "spin moment of Mn": 4.12}, "vCPU_hours": 1.6, "longest_run": "Our DFT code, revPBE+D3 relaxation (10 atoms, 80 k-points, spin-polarised, 7 steps): 46 s on 16 vCPUs (AMD EPYC)"}, {"method": "rVV10", "program": "VASP 6.6.1", "values": {"magnetic order": "antiferromagnetic", "spin moment of Mn": 4.17}}, {"method": "vdW-DF-cx", "program": "VASP 6.6.1", "values": {"magnetic order": "antiferromagnetic", "spin moment of Mn": 4.15}}, {"method": "vdW-DF2", "program": "VASP 6.6.1", "values": {"magnetic order": "antiferromagnetic", "spin moment of Mn": 4.27}}, {"method": "vdW-DF3-opt2", "program": "VASP 6.6.1", "values": {"magnetic order": "antiferromagnetic", "spin moment of Mn": 4.12}}], "meta-GGAs": [{"method": "LAK", "program": "VASP 6.6.1", "values": {"magnetic order": "antiferromagnetic", "spin moment of Mn": 4.46}}, {"method": "MS2", "program": "VASP 6.6.1", "values": {"magnetic order": "antiferromagnetic", "spin moment of Mn": 4.34}}, {"method": "revTPSS", "program": "VASP 6.6.1", "caution": "Some of these results are doubtful; see the notes after them.", "values": {"magnetic order": "antiferromagnetic", "spin moment of Mn": 4.26}, "notes_on_the_results": {"notes": ["The order that is lowest in the list has no final run to set against this one, so the pattern of the opposed spins is in doubt."]}}, {"method": "r²SCAN", "program": "our DFT code", "values": {"magnetic order": "antiferromagnetic", "spin moment of Mn": 4.4}, "vCPU_hours": 0.72, "longest_run": "Our DFT code, r²SCAN relaxation (10 atoms, 81 k-points, spin-polarised, 8 steps): 19 s on 16 vCPUs (AMD EPYC)"}, {"method": "r²SCAN", "program": "VASP 6.6.1", "values": {"magnetic order": "antiferromagnetic", "spin moment of Mn": 4.4}}, {"method": "r²SCAN", "program": "ABINIT 10.8.3", "values": {"magnetic order": "antiferromagnetic", "spin moment of Mn": 4.4}}, {"method": "r²SCAN+D3", "program": "our DFT code", "caution": "Some of these results are doubtful; see the notes after them.", "values": {"magnetic order": "antiferromagnetic", "spin moment of Mn": 4.38}, "vCPU_hours": 0.77, "longest_run": "Our DFT code, r²SCAN+D3 single point (20 atoms, 32 k-points, spin-polarised, light settings): 24 s on 16 vCPUs (AMD EPYC)"}, {"method": "r²SCAN+D4", "program": "our DFT code", "values": {"magnetic order": "antiferromagnetic", "spin moment of Mn": 4.39}, "vCPU_hours": 0.79, "longest_run": "Our DFT code, r²SCAN+D4 single point with band energies (10 atoms, 196 k-points, bands at 65 k-points, spin-polarised): 19 s on 16 vCPUs (AMD EPYC)"}, {"method": "r²SCAN+rVV10", "program": "our DFT code", "values": {"magnetic order": "antiferromagnetic", "spin moment of Mn": 4.38}, "vCPU_hours": 0.84, "longest_run": "Our DFT code, r²SCAN+rVV10 single point with band energies (10 atoms, 196 k-points, bands at 65 k-points, spin-polarised): 22 s on 16 vCPUs (AMD EPYC)"}, {"method": "SCAN", "program": "VASP 6.6.1", "values": {"magnetic order": "antiferromagnetic", "spin moment of Mn": 4.39}}], "functionals with a Hubbard U": [{"method": "PBE+U", "program": "our DFT code", "values": {"magnetic order": "antiferromagnetic", "spin moment of Mn": 4.53}, "vCPU_hours": 0.81, "longest_run": "Our DFT code, PBE+U relaxation (10 atoms, 50 k-points, spin-polarised, 10 steps): 40 s on 4 vCPUs (AMD EPYC)"}, {"method": "PBEsol with its own U and V", "program": "our DFT code", "structure_from": "r²SCAN+rVV10", "calculation": "linear response for U and V", "magnetic_order_of_its_ground_state": "antiferromagnetic", "values": {"spin moment of Mn": 4.53}, "vCPU_hours": 1.6, "longest_run": "Our DFT code, PBEsol+U+V self-consistent Hubbard parameters by DFPT with ground states and bands (10 atoms, 2×2×2 k-mesh, 2×2×2 q-mesh, spin-polarised): 5.8 min on 16 vCPUs (Intel Xeon)"}, {"method": "r²SCAN with its own U and V", "program": "our DFT code", "structure_from": "r²SCAN+rVV10", "calculation": "linear response for U and V in r²SCAN", "magnetic_order_of_its_ground_state": "antiferromagnetic", "values": {"spin moment of Mn": 4.59}, "vCPU_hours": 10, "longest_run": "Our DFT code, r²SCAN+U+V self-consistent Hubbard parameters by finite-difference linear response in the cell and a supercell, with ground states and bands (80 atoms, 1 k-point, spin-polarised): 10 min on 60 vCPUs (AMD EPYC)"}], "hybrid functionals": [{"method": "B3LYP", "program": "our DFT code", "caution": "Some of these results are doubtful; see the notes after them.", "values": {"magnetic order": "antiferromagnetic", "spin moment of Mn": 4.5}, "vCPU_hours": 4.8, "longest_run": "Our DFT code, B3LYP relaxation (10 atoms, 25 k-points, spin-polarised, 22 steps): 4.8 min on 16 vCPUs (AMD EPYC)"}, {"method": "HSE06", "program": "our DFT code", "values": {"magnetic order": "antiferromagnetic", "spin moment of Mn": 4.51}, "vCPU_hours": 3.0, "longest_run": "Our DFT code, HSE06 single point (10 atoms, 25 k-points, spin-polarised): 93 s on 16 vCPUs (AMD EPYC)"}, {"method": "HSE06+D3", "program": "our DFT code", "caution": "Some of these results are doubtful; see the notes after them.", "values": {"magnetic order": "antiferromagnetic", "spin moment of Mn": 4.46}, "vCPU_hours": 2.7, "longest_run": "Our DFT code, HSE06+D3 relaxation (10 atoms, 25 k-points, spin-polarised, 7 steps): 92 s on 16 vCPUs (AMD EPYC)"}, {"method": "HSEsol", "program": "our DFT code", "values": {"magnetic order": "antiferromagnetic", "spin moment of Mn": 4.47}, "vCPU_hours": 7.2, "longest_run": "Our DFT code, HSEsol relaxation (10 atoms, 25 k-points, spin-polarised, 7 steps): 8.9 min on 16 vCPUs (AMD EPYC)"}, {"method": "PBE0", "program": "our DFT code", "values": {"magnetic order": "antiferromagnetic", "spin moment of Mn": 4.51}, "vCPU_hours": 3.7, "longest_run": "Our DFT code, PBE0 single point (10 atoms, 25 k-points, spin-polarised): 2.4 min on 16 vCPUs (AMD EPYC)"}, {"method": "r²SCAN0", "program": "our DFT code", "values": {"magnetic order": "antiferromagnetic", "spin moment of Mn": 4.57}, "vCPU_hours": 2.9, "longest_run": "Our DFT code, r²SCAN0 single point (10 atoms, 25 k-points, spin-polarised): 1.7 min on 16 vCPUs (AMD EPYC)"}, {"method": "r²SCANh", "program": "our DFT code", "values": {"magnetic order": "antiferromagnetic", "spin moment of Mn": 4.49}, "vCPU_hours": 2.7, "longest_run": "Our DFT code, r²SCANh single point with band energies (10 atoms, 32 k-points, bands at 4 k-points, spin-polarised): 94 s on 16 vCPUs (Intel Xeon)"}]}, "without_a_value": [{"methods": ["AM05 in VASP"], "why": "It gave no result. The electrons did not reach self-consistency."}, {"methods": ["r²SCAN-L in VASP"], "why": "Our set-up doesn't run it."}, {"methods": ["OFR2 in VASP"], "why": "It gave no result. The electrons settled in another state when the bands were calculated."}], "notes_on_the_results": {"notes_on_several_methods": [{"methods": ["BLYP", "revPBE", "RPBE", "revTPSS", "B3LYP"], "note": "Its relaxation moved far from the starting structure, so its bonding may differ from the real crystal's."}, {"methods": ["BLYP", "revPBE", "RPBE", "revTPSS", "B3LYP"], "note": "Its layers, chains or molecules are all but unbound in this functional, so its volume probably depends on where the relaxation stopped."}, {"methods": ["PBE+D3", "revPBE+D3", "r²SCAN+D3", "HSE06+D3"], "note": "D3's coefficients change steeply with this crystal's size, which may have given it a false cell, energy, modulus or magnetic order."}]}}